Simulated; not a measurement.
{"formula": "FeSi", "space_group": "P2_13", "property": "formation and cohesive energy", "units": {"formation energy": "eV per atom", "cohesive energy": "eV per atom"}, "notes": ["A measured enthalpy of formation is usually for about 298 K, and from the elements in their standard states. It includes zero-point motion and the heat that the compound and its elements take up from 0 K, which a calculated formation energy leaves out.", "The starting structure is a calculated one from the Materials Project, with 8 atoms in the primitive cell.", "Each ground state has the lowest of a few collinear magnetic orders, which needn't be the real crystal's.", "A method without structure_from relaxed the crystal itself. Its time sums all of its runs on this crystal, with any search of magnetic orders. A method with structure_from starts from that ground state, whose runs its time leaves out, and so does one with relaxed_again_from, which then relaxes the crystal by its own method. Runs on elements and free atoms, which many crystals share, are mostly left out too. Machines differ, so like runs' times can differ severalfold. K-points are counted before symmetry."], "measured": [{"quantity": "enthalpy of formation", "value": -0.407, "conditions": "at 298 K, by metal solution calorimetry, taken here to be of the form with space group P2_13", "source": "quoted by Kolel-Veetil and Keller, Materials, 2010"}, {"quantity": "cohesive energy", "value": 4.89, "conditions": "as an enthalpy, which we made from the first enthalpy of formation above and the elements' measured enthalpies of atomisation at 298 K", "source": "for the elements, McBride et al., NASA Glenn Coefficients for Calculating Thermodynamic Properties of Individual Species, 2002; Cox et al., CODATA Key Values for Thermodynamics, 1989", "remark": "Vibrations, and the free atoms' spin–orbit coupling, usually put such a value below the cohesive energy that is calculated without them, most of all with light or with heavy elements."}], "calculated": {"learned potentials": [{"method": "MACE-MPA-0 (a learned potential that was trained on PBE), at its own relaxed structure and not DFT's", "program": "UPET 0.3.1; MACE 0.3.16; ASE 3.30", "values": {"formation energy": -0.509}, "minus_measured": {"formation energy": -0.102}, "vCPU_hours": 0.33, "longest_run": "The learned potentials MACE-MPA-0, PET-MAD, PET-OMat and PET-OMATPES, relaxation in each (43 atoms): 48 s on 4 vCPUs (AMD EPYC)", "time_is_shared_with": ["PET-OMATPES", "PET-OMat"]}, {"method": "PET-OMat (a learned potential that was trained on PBE), at its own relaxed structure and not DFT's", "program": "UPET 0.3.1; MACE 0.3.16; ASE 3.30", "values": {"formation energy": -0.514}, "minus_measured": {"formation energy": -0.107}, "vCPU_hours": 0.33, "longest_run": "The learned potentials MACE-MPA-0, PET-MAD, PET-OMat and PET-OMATPES, relaxation in each (43 atoms): 48 s on 4 vCPUs (AMD EPYC)", "time_is_shared_with": ["PET-OMATPES", "MACE-MPA-0"]}, {"method": "PET-OMATPES (a learned potential that was trained on r²SCAN), at its own relaxed structure and not DFT's", "program": "UPET 0.3.1; MACE 0.3.16; ASE 3.30", "notes": ["In our tests against r²SCAN, PET-OMATPES's formation energies were typically 0.1 eV too high for each Fe (with a scatter of 0.15)."], "values": {"formation energy": -0.275}, "minus_measured": {"formation energy": 0.132}, "vCPU_hours": 0.33, "longest_run": "The learned potentials MACE-MPA-0, PET-MAD, PET-OMat and PET-OMATPES, relaxation in each (43 atoms): 48 s on 4 vCPUs (AMD EPYC)", "time_is_shared_with": ["PET-OMat", "MACE-MPA-0"]}], "the local density approximation": [{"method": "LDA", "program": "our DFT code", "notes": ["Its PAW files were made for PBE, and in tests two programs' LDA formation energies typically differed by 0.01 eV per atom, and by 0.02 in oxides."], "values": {"formation energy": -0.627}, "minus_measured": {"formation energy": -0.22}, "magnetic_order": "none", "vCPU_hours": 1.5, "longest_run": "Our DFT code, LDA single point (8 atoms, 432 k-points, spin-polarised, light settings): 2.5 min on 4 vCPUs (Intel Xeon)"}], "GGAs": [{"method": "AM05", "program": "VASP 6.6.1", "values": {"formation energy": -0.675}, "minus_measured": {"formation energy": -0.268}, "magnetic_order": "none", "notes_on_the_results": {"notes": ["Its formation energy is from hcp Fe (space group P6_3/mmc, antiferromagnetic in AM05, unlike the real metal; AM05 puts this form 46 meV per atom lower than bcc Fe) and Si (space group Fd-3m)."]}}, {"method": "BLYP", "program": "our DFT code", "values": {"formation energy": -0.213}, "minus_measured": {"formation energy": 0.194}, "magnetic_order": "none", "vCPU_hours": 5.8, "longest_run": "Our DFT code, BLYP single point (16 atoms, 216 k-points, spin-polarised, light settings): 5.6 min on 16 vCPUs (Intel Xeon)"}, {"method": "PBE", "program": "VASP 6.6.1", "values": {"formation energy": -0.51}, "minus_measured": {"formation energy": -0.103}, "magnetic_order": "none"}, {"method": "PBE", "program": "our DFT code", "values": {"formation energy": -0.511}, "minus_measured": {"formation energy": -0.104}, "magnetic_order": "none", "vCPU_hours": 4.7, "longest_run": "Our DFT code, PBE single point (16 atoms, 6×6×6 k-mesh, spin-polarised, light settings): 4.5 min on 16 vCPUs (Intel Xeon)"}, {"method": "PBEsol", "program": "our DFT code", "values": {"formation energy": -0.625}, "minus_measured": {"formation energy": -0.218}, "magnetic_order": "none", "vCPU_hours": 2.5, "longest_run": "Our DFT code, PBEsol single point (16 atoms, 216 k-points, spin-polarised, light settings): 5.1 min on 16 vCPUs (Intel Xeon)", "notes_on_the_results": {"notes": ["Its formation energy is from hcp Fe (space group P6_3/mmc, antiferromagnetic in PBEsol, unlike the real metal; PBEsol puts this form 37 meV per atom lower than bcc Fe) and Si (space group Fd-3m)."]}}, {"method": "PBEsol", "program": "VASP 6.6.1", "values": {"formation energy": -0.624}, "minus_measured": {"formation energy": -0.217}, "magnetic_order": "none", "notes_on_the_results": {"notes": ["Its formation energy is from hcp Fe (space group P6_3/mmc, antiferromagnetic in PBEsol, unlike the real metal; PBEsol puts this form 36 meV per atom lower than bcc Fe) and Si (space group Fd-3m)."]}}, {"method": "revPBE", "program": "our DFT code", "values": {"formation energy": -0.462}, "minus_measured": {"formation energy": -0.055}, "magnetic_order": "none", "vCPU_hours": 5.9, "longest_run": "Our DFT code, revPBE single point (16 atoms, 216 k-points, spin-polarised, light settings): 5.5 min on 16 vCPUs (Intel Xeon)"}, {"method": "RPBE", "program": "our DFT code", "values": {"formation energy": -0.443}, "minus_measured": {"formation energy": -0.036}, "magnetic_order": "none", "vCPU_hours": 7.3, "longest_run": "Our DFT code, RPBE single point (16 atoms, 216 k-points, spin-polarised, light settings): 7.8 min on 16 vCPUs (Intel Xeon)"}], "GGAs with dispersion forces": [{"method": "BEEF-vdW", "program": "VASP 6.6.1", "values": {"formation energy": -0.437}, "minus_measured": {"formation energy": -0.03}, "magnetic_order": "none"}, {"method": "optB88-vdW", "program": "VASP 6.6.1", "values": {"formation energy": -0.4}, "minus_measured": {"formation energy": 0.007}, "magnetic_order": "none"}, {"method": "PBE+D3", "program": "our DFT code", "values": {"formation energy": -0.644}, "minus_measured": {"formation energy": -0.237}, "magnetic_order": "none", "vCPU_hours": 2.3, "longest_run": "Our DFT code, PBE+D3 relaxation (8 atoms, 432 k-points, spin-polarised, 8 steps): 5.2 min on 4 vCPUs (Intel Xeon)"}, {"method": "rev-vdW-DF2", "program": "VASP 6.6.1", "values": {"formation energy": -0.513}, "minus_measured": {"formation energy": -0.106}, "magnetic_order": "none"}, {"method": "revPBE+D3", "program": "our DFT code", "values": {"formation energy": -0.727}, "minus_measured": {"formation energy": -0.32}, "magnetic_order": "none", "vCPU_hours": 2.1, "longest_run": "Our DFT code, revPBE+D3 single point (16 atoms, 6×6×6 k-mesh, spin-polarised, light settings): 5.1 min on 4 vCPUs (Intel Xeon)"}, {"method": "rVV10", "program": "VASP 6.6.1", "values": {"formation energy": -0.406}, "minus_measured": {"formation energy": 0.001}, "magnetic_order": "none"}, {"method": "vdW-DF-cx", "program": "VASP 6.6.1", "values": {"formation energy": -0.573}, "minus_measured": {"formation energy": -0.166}, "magnetic_order": "none"}, {"method": "vdW-DF2", "program": "VASP 6.6.1", "values": {"formation energy": -0.134}, "minus_measured": {"formation energy": 0.273}, "magnetic_order": "none"}, {"method": "vdW-DF3-opt2", "program": "VASP 6.6.1", "values": {"formation energy": -0.526}, "minus_measured": {"formation energy": -0.119}, "magnetic_order": "none"}, {"method": "BEEF-vdW, with its ensemble's spread", "program": "VASP 6.6.1", "relaxed_again_from": "r²SCAN", "uncertainty_of_the_calculation": {"formation energy": 0.21}, "values": {"formation energy": -0.437}, "minus_measured": {"formation energy": -0.03}}], "meta-GGAs": [{"method": "LAK", "program": "VASP 6.6.1", "values": {"formation energy": 0.003}, "minus_measured": {"formation energy": 0.41}, "magnetic_order": "antiferromagnetic"}, {"method": "MS2", "program": "VASP 6.6.1", "values": {"formation energy": -0.388}, "minus_measured": {"formation energy": 0.019}, "magnetic_order": "none"}, {"method": "revTPSS", "program": "VASP 6.6.1", "notes": ["In our tests this functional took one or more elements, which it isn't run on, to energies that seem too low by over 0.1 eV per atom. A compound could do the same."], "values": {"formation energy": -0.632}, "minus_measured": {"formation energy": -0.225}, "magnetic_order": "none"}, {"method": "r²SCAN", "program": "our DFT code", "values": {"formation energy": -0.277, "cohesive energy": 4.94}, "minus_measured": {"formation energy": 0.13, "cohesive energy": 0.05}, "magnetic_order": "antiferromagnetic, undecided", "vCPU_hours": 13, "longest_run": "Our DFT code, r²SCAN relaxation (16 atoms, 180 k-points, spin-polarised, 10 steps): 6.3 min on 16 vCPUs (Intel Xeon)"}, {"method": "r²SCAN", "program": "VASP 6.6.1", "values": {"formation energy": -0.274, "cohesive energy": 4.94}, "minus_measured": {"formation energy": 0.133, "cohesive energy": 0.05}, "magnetic_order": "antiferromagnetic, undecided"}, {"method": "r²SCAN+D3", "program": "our DFT code", "values": {"formation energy": -0.344}, "minus_measured": {"formation energy": 0.063}, "magnetic_order": "none", "vCPU_hours": 9.5, "longest_run": "Our DFT code, r²SCAN+D3 single point (16 atoms, 216 k-points, spin-polarised, light settings): 11 min on 16 vCPUs (Intel Xeon)"}, {"method": "r²SCAN+D4", "program": "our DFT code", "values": {"formation energy": -0.324}, "minus_measured": {"formation energy": 0.083}, "magnetic_order": "antiferromagnetic, undecided", "vCPU_hours": 14, "longest_run": "Our DFT code, r²SCAN+D4 relaxation (8 atoms, 250 k-points, spin-polarised, 8 steps): 6.9 min on 16 vCPUs (Intel Xeon)"}, {"method": "r²SCAN+rVV10", "program": "our DFT code", "values": {"formation energy": -0.304, "cohesive energy": 5.17}, "minus_measured": {"formation energy": 0.103, "cohesive energy": 0.28}, "magnetic_order": "antiferromagnetic, undecided", "vCPU_hours": 15, "longest_run": "Our DFT code, r²SCAN+rVV10 relaxation (16 atoms, 216 k-points, spin-polarised, 7 steps): 10 min on 16 vCPUs (Intel Xeon)"}], "hybrid functionals": [{"method": "B3LYP", "program": "our DFT code", "values": {"formation energy": 0.065}, "minus_measured": {"formation energy": 0.472}, "magnetic_order": "antiferromagnetic", "vCPU_hours": 56, "longest_run": "Our DFT code, B3LYP relaxation (16 atoms, 64 k-points, spin-polarised, 8 steps): 32 min on 16 vCPUs (AMD EPYC)"}, {"method": "HSE06", "program": "our DFT code", "values": {"formation energy": -0.104}, "minus_measured": {"formation energy": 0.303}, "magnetic_order": "antiferromagnetic", "vCPU_hours": 40, "longest_run": "Our DFT code, HSE06 single point (16 atoms, 64 k-points, spin-polarised): 24 min on 16 vCPUs (AMD EPYC)"}, {"method": "HSE06+D3", "program": "our DFT code", "values": {"formation energy": -0.26}, "minus_measured": {"formation energy": 0.147}, "magnetic_order": "antiferromagnetic", "vCPU_hours": 52, "longest_run": "Our DFT code, HSE06+D3 single point (16 atoms, 64 k-points, spin-polarised): 29 min on 16 vCPUs (AMD EPYC)"}, {"method": "HSEsol", "program": "our DFT code", "values": {"formation energy": -0.192}, "minus_measured": {"formation energy": 0.215}, "magnetic_order": "antiferromagnetic", "vCPU_hours": 38, "longest_run": "Our DFT code, HSEsol single point (16 atoms, 64 k-points, spin-polarised): 24 min on 16 vCPUs (Intel Xeon)"}, {"method": "PBE0", "program": "our DFT code", "values": {"formation energy": -0.121}, "minus_measured": {"formation energy": 0.286}, "magnetic_order": "antiferromagnetic", "vCPU_hours": 41, "longest_run": "Our DFT code, PBE0 single point (16 atoms, 64 k-points, spin-polarised): 29 min on 16 vCPUs (Intel Xeon)"}, {"method": "r²SCAN0", "program": "our DFT code", "values": {"formation energy": -0.008}, "minus_measured": {"formation energy": 0.399}, "magnetic_order": "antiferromagnetic", "vCPU_hours": 54, "longest_run": "Our DFT code, r²SCAN0 relaxation (16 atoms, 64 k-points, spin-polarised, 7 steps): 42 min on 16 vCPUs (AMD EPYC)", "notes_on_the_results": {"notes": ["Its relaxed structure has space group P2_1."]}}, {"method": "r²SCANh", "program": "our DFT code", "values": {"formation energy": -0.147}, "minus_measured": {"formation energy": 0.26}, "magnetic_order": "antiferromagnetic", "vCPU_hours": 59, "longest_run": "Our DFT code, r²SCANh relaxation (16 atoms, 64 k-points, spin-polarised, 11 steps): 52 min on 16 vCPUs (AMD EPYC)"}], "the RPA": [{"method": "RPA", "program": "VASP 6.6.1", "structure_from": "r²SCAN", "magnetic_order_of_its_ground_state": "antiferromagnetic, undecided", "uncertainty_of_the_calculation": {"formation energy": 0.05, "cohesive energy": 0.31}, "notes": ["In our two tests on magnetic alloys the RPA was no surer than r²SCAN: both came within 0.02 eV per atom of CoPt's measured formation enthalpy, and bound FePt about 0.1 too strongly.", "The RPA's orbitals, r²SCAN's and not PBEsol's, were chosen here partly because they matched measured energies and volumes slightly better, in tests that may have included this crystal."], "values": {"formation energy": -0.29, "cohesive energy": 4.63}, "minus_measured": {"formation energy": 0.12, "cohesive energy": -0.26}}]}, "without_a_value": [{"methods": ["optB86b-vdW in VASP"], "why": "It ran, and gave no value of this that we count. Its report says: Elemental Fe couldn't be calculated in optB86b-vdW, so there is no formation energy."}, {"methods": ["PBE+U in our DFT code"], "why": "Our set-up doesn't run it: PBE+U's Hubbard U and elements' energies were fitted to oxides, and don't hold in an alloy."}, {"methods": ["SCAN in VASP"], "why": "Our set-up doesn't run it."}, {"methods": ["AFQMC on cohesion, on r²SCAN in our DFT code"], "why": "Our set-up doesn't run it: As it's set up here, AFQMC walks closed shells at one k-point, so it takes only an insulator without moments, and this crystal isn't one."}, {"methods": ["diffusion Monte Carlo on cohesion, on r²SCAN in our DFT code"], "why": "Our set-up doesn't run it: As it's set up here, diffusion Monte Carlo takes only an insulator without moments, and this crystal isn't one."}]}